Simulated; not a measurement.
{"formula": "InP", "space_group": "F-43m", "property": "formation and cohesive energy", "units": {"formation energy": "eV per atom"}, "notes": ["A measured enthalpy of formation is usually for about 298 K, and from the elements in their standard states. It includes zero-point motion and the heat that the compound and its elements take up from 0 K, which a calculated formation energy leaves out.", "The measured volume is a single paper's, mostly at room temperature, and other papers' can differ from it by 1 or 2%.", "The starting structure is a measured one from the Crystallography Open Database, with 2 atoms in the primitive cell.", "A method without structure_from relaxed the crystal itself. Its time sums all of its runs on this crystal, with any search of magnetic orders. A method with structure_from starts from that ground state, whose runs its time leaves out, and so does one with relaxed_again_from, which then relaxes the crystal by its own method. Runs on elements and free atoms, which many crystals share, are mostly left out too. Machines differ, so like runs' times can differ severalfold. K-points are counted before symmetry."], "measured": [{"quantity": "enthalpy of formation", "value": -0.364, "conditions": "give or take 0.023, from red phosphorus, at 298 K, by solution calorimetry in liquid tin, taken here to be of the form with space group F-43m", "source": "Yamaguchi et al., Materials Transactions, JIM, 1994", "remark": "The calculation takes phosphorus as black, and not as red."}], "calculated": {"learned potentials": [{"method": "MACE-MPA-0 (a learned potential that was trained on PBE), at its own relaxed structure and not DFT's", "program": "UPET 0.3.1; MACE 0.3.16; ASE 3.30", "values": {"formation energy": -0.23}, "minus_measured": {"formation energy": 0.134}, "vCPU_hours": 0.18, "longest_run": "The learned potentials MACE-MPA-0, PET-MAD, PET-OMat and PET-OMATPES, relaxation in each (8 atoms): 30 s on 4 vCPUs (AMD EPYC)", "time_is_shared_with": ["PET-MAD", "PET-OMATPES", "PET-OMat"]}, {"method": "PET-MAD (a learned potential that was trained on r²SCAN), at its own relaxed structure and not DFT's", "program": "UPET 0.3.1; MACE 0.3.16; ASE 3.30", "values": {"formation energy": -0.374}, "minus_measured": {"formation energy": -0.01}, "vCPU_hours": 0.18, "longest_run": "The learned potentials MACE-MPA-0, PET-MAD, PET-OMat and PET-OMATPES, relaxation in each (8 atoms): 30 s on 4 vCPUs (AMD EPYC)", "time_is_shared_with": ["PET-OMATPES", "PET-OMat", "MACE-MPA-0"]}, {"method": "PET-OMat (a learned potential that was trained on PBE), at its own relaxed structure and not DFT's", "program": "UPET 0.3.1; MACE 0.3.16; ASE 3.30", "values": {"formation energy": -0.231}, "minus_measured": {"formation energy": 0.133}, "vCPU_hours": 0.18, "longest_run": "The learned potentials MACE-MPA-0, PET-MAD, PET-OMat and PET-OMATPES, relaxation in each (8 atoms): 30 s on 4 vCPUs (AMD EPYC)", "time_is_shared_with": ["PET-MAD", "PET-OMATPES", "MACE-MPA-0"]}, {"method": "PET-OMATPES (a learned potential that was trained on r²SCAN), at its own relaxed structure and not DFT's", "program": "UPET 0.3.1; MACE 0.3.16; ASE 3.30", "values": {"formation energy": -0.369}, "minus_measured": {"formation energy": -0.005}, "vCPU_hours": 0.18, "longest_run": "The learned potentials MACE-MPA-0, PET-MAD, PET-OMat and PET-OMATPES, relaxation in each (8 atoms): 30 s on 4 vCPUs (AMD EPYC)", "time_is_shared_with": ["PET-MAD", "PET-OMat", "MACE-MPA-0"]}], "the local density approximation": [{"method": "LDA", "program": "our DFT code", "notes": ["Its PAW files were made for PBE, and in tests two programs' LDA formation energies typically differed by 0.01 eV per atom, and by 0.02 in oxides."], "values": {"formation energy": -0.214}, "minus_measured": {"formation energy": 0.15}, "volume_above_measured_percent": -2.2, "vCPU_hours": 0.0089, "longest_run": "Our DFT code, LDA relaxation (2 atoms, 7×7×7 k-mesh, 4 steps): 2 s on 4 vCPUs (Intel Xeon)"}], "GGAs": [{"method": "AM05", "program": "VASP 6.6.1", "values": {"formation energy": -0.217}, "minus_measured": {"formation energy": 0.147}, "volume_above_measured_percent": 0.9}, {"method": "BLYP", "program": "our DFT code", "values": {"formation energy": -0.295}, "minus_measured": {"formation energy": 0.069}, "volume_above_measured_percent": 10.8, "vCPU_hours": 0.043, "longest_run": "Our DFT code, BLYP relaxation (2 atoms, 16×16×16 k-mesh, 4 steps): 17 s on 4 vCPUs (Intel Xeon)"}, {"method": "PBE", "program": "VASP 6.6.1", "values": {"formation energy": -0.24}, "minus_measured": {"formation energy": 0.124}, "volume_above_measured_percent": 4.6}, {"method": "PBE", "program": "our DFT code", "values": {"formation energy": -0.244}, "minus_measured": {"formation energy": 0.12}, "volume_above_measured_percent": 4.7, "vCPU_hours": 0.034, "longest_run": "Our DFT code, PBE relaxation (2 atoms, 7×7×7 k-mesh, 4 steps): 11 s on 4 vCPUs (Intel Xeon)"}, {"method": "PBEsol", "program": "our DFT code", "values": {"formation energy": -0.211}, "minus_measured": {"formation energy": 0.153}, "volume_above_measured_percent": 0.5, "vCPU_hours": 0.011, "longest_run": "Our DFT code, PBEsol relaxation (2 atoms, 7×7×7 k-mesh, 4 steps): 3 s on 4 vCPUs (Intel Xeon)"}, {"method": "PBEsol", "program": "VASP 6.6.1", "values": {"formation energy": -0.207}, "minus_measured": {"formation energy": 0.157}, "volume_above_measured_percent": 0.4}, {"method": "revPBE", "program": "our DFT code", "values": {"formation energy": -0.245}, "minus_measured": {"formation energy": 0.119}, "volume_above_measured_percent": 6.9, "vCPU_hours": 0.01, "longest_run": "Our DFT code, revPBE relaxation (2 atoms, 7×7×7 k-mesh, 4 steps): 3 s on 4 vCPUs (Intel Xeon)"}, {"method": "RPBE", "program": "our DFT code", "values": {"formation energy": -0.247}, "minus_measured": {"formation energy": 0.117}, "volume_above_measured_percent": 7.7, "vCPU_hours": 0.0089, "longest_run": "Our DFT code, RPBE relaxation (2 atoms, 7×7×7 k-mesh, 5 steps): 3 s on 4 vCPUs (Intel Xeon)"}], "GGAs with dispersion forces": [{"method": "BEEF-vdW", "program": "VASP 6.6.1", "values": {"formation energy": -0.23}, "minus_measured": {"formation energy": 0.134}, "volume_above_measured_percent": 5.8}, {"method": "optB86b-vdW", "program": "VASP 6.6.1", "values": {"formation energy": -0.204}, "minus_measured": {"formation energy": 0.16}, "volume_above_measured_percent": 2.6}, {"method": "optB88-vdW", "program": "VASP 6.6.1", "values": {"formation energy": -0.23}, "minus_measured": {"formation energy": 0.134}, "volume_above_measured_percent": 4.2}, {"method": "PBE+D3", "program": "our DFT code", "values": {"formation energy": -0.198}, "minus_measured": {"formation energy": 0.166}, "volume_above_measured_percent": 1.2, "vCPU_hours": 0.033, "longest_run": "Our DFT code, PBE+D3 relaxation (2 atoms, 7×7×7 k-mesh, 4 steps): 11 s on 4 vCPUs (Intel Xeon)"}, {"method": "rev-vdW-DF2", "program": "VASP 6.6.1", "values": {"formation energy": -0.205}, "minus_measured": {"formation energy": 0.159}, "volume_above_measured_percent": 2.9}, {"method": "revPBE+D3", "program": "our DFT code", "values": {"formation energy": -0.147}, "minus_measured": {"formation energy": 0.217}, "volume_above_measured_percent": 0.1, "vCPU_hours": 0.01, "longest_run": "Our DFT code, revPBE+D3 relaxation (2 atoms, 7×7×7 k-mesh, 4 steps): 3 s on 4 vCPUs (Intel Xeon)"}, {"method": "rVV10", "program": "VASP 6.6.1", "values": {"formation energy": -0.215}, "minus_measured": {"formation energy": 0.149}, "volume_above_measured_percent": 5.7}, {"method": "vdW-DF-cx", "program": "VASP 6.6.1", "values": {"formation energy": -0.182}, "minus_measured": {"formation energy": 0.182}, "volume_above_measured_percent": 1.3}, {"method": "vdW-DF2", "program": "VASP 6.6.1", "values": {"formation energy": -0.242}, "minus_measured": {"formation energy": 0.122}, "volume_above_measured_percent": 12.7}, {"method": "vdW-DF3-opt2", "program": "VASP 6.6.1", "values": {"formation energy": -0.2}, "minus_measured": {"formation energy": 0.164}, "volume_above_measured_percent": 2.5}, {"method": "BEEF-vdW, with its ensemble's spread", "program": "VASP 6.6.1", "relaxed_again_from": "r²SCAN+rVV10", "uncertainty_of_the_calculation": {"formation energy": 0.05}, "values": {"formation energy": -0.23}, "minus_measured": {"formation energy": 0.134}}], "meta-GGAs": [{"method": "LAK", "program": "VASP 6.6.1", "values": {"formation energy": -0.483}, "minus_measured": {"formation energy": -0.119}, "volume_above_measured_percent": 5.9}, {"method": "MS2", "program": "VASP 6.6.1", "values": {"formation energy": -0.224}, "minus_measured": {"formation energy": 0.14}, "volume_above_measured_percent": 1.9}, {"method": "revTPSS", "program": "VASP 6.6.1", "notes": ["In our tests this functional took one or more elements, which it isn't run on, to energies that seem too low by over 0.1 eV per atom. A compound could do the same."], "values": {"formation energy": -0.167}, "minus_measured": {"formation energy": 0.197}, "volume_above_measured_percent": 2.1}, {"method": "r²SCAN", "program": "our DFT code", "values": {"formation energy": -0.378}, "minus_measured": {"formation energy": -0.014}, "volume_above_measured_percent": 1.9, "vCPU_hours": 0.011, "longest_run": "Our DFT code, r²SCAN relaxation (2 atoms, 6×6×6 k-mesh, 4 steps): 3 s on 4 vCPUs (Intel Xeon)"}, {"method": "r²SCAN", "program": "VASP 6.6.1", "values": {"formation energy": -0.374}, "minus_measured": {"formation energy": -0.01}, "volume_above_measured_percent": 1.9}, {"method": "r²SCAN", "program": "ABINIT 10.8.3", "values": {"formation energy": -0.38}, "minus_measured": {"formation energy": -0.016}, "volume_above_measured_percent": 1.9}, {"method": "r²SCAN+D3", "program": "our DFT code", "values": {"formation energy": -0.363}, "minus_measured": {"formation energy": 0.001}, "volume_above_measured_percent": 0.6, "vCPU_hours": 0.013, "longest_run": "Our DFT code, r²SCAN+D3 single point (2 atoms, 6×6×6 k-mesh, spin-polarised): 3 s on 4 vCPUs (Intel Xeon)"}, {"method": "r²SCAN+D4", "program": "our DFT code", "values": {"formation energy": -0.368}, "minus_measured": {"formation energy": -0.004}, "volume_above_measured_percent": 1.0, "vCPU_hours": 0.011, "longest_run": "Our DFT code, r²SCAN+D4 single point (2 atoms, 6×6×6 k-mesh, spin-polarised): 3 s on 4 vCPUs (Intel Xeon)"}, {"method": "r²SCAN+rVV10", "program": "our DFT code", "values": {"formation energy": -0.353}, "minus_measured": {"formation energy": 0.011}, "volume_above_measured_percent": 0.9, "vCPU_hours": 0.017, "longest_run": "Our DFT code, r²SCAN+rVV10 relaxation (2 atoms, 6×6×6 k-mesh, 4 steps): 5 s on 4 vCPUs (Intel Xeon)", "notes_on_the_results": {"notes": ["Its formation energy is from fcc In (space group Fm-3m) and black P (space group Cmce; measured enthalpies usually start from red P or else from white P, which lies higher)."]}}, {"method": "SCAN", "program": "VASP 6.6.1", "values": {"formation energy": -0.334}, "minus_measured": {"formation energy": 0.03}, "volume_above_measured_percent": 1.2}], "hybrid functionals": [{"method": "B3LYP", "program": "our DFT code", "values": {"formation energy": -0.392}, "minus_measured": {"formation energy": -0.028}, "volume_above_measured_percent": 6.1, "vCPU_hours": 0.086, "longest_run": "Our DFT code, B3LYP relaxation (2 atoms, 5×5×5 k-mesh, 4 steps): 10 s on 16 vCPUs (Intel Xeon)"}, {"method": "HSE06", "program": "our DFT code", "values": {"formation energy": -0.338}, "minus_measured": {"formation energy": 0.026}, "volume_above_measured_percent": 1.7, "vCPU_hours": 0.1, "longest_run": "Our DFT code, HSE06 relaxation (2 atoms, 5×5×5 k-mesh, 3 steps): 10 s on 16 vCPUs (Intel Xeon)"}, {"method": "HSE06", "program": "VASP 6.6.1", "values": {"formation energy": -0.347}, "minus_measured": {"formation energy": 0.017}, "volume_above_measured_percent": 1.8}, {"method": "HSE06+D3", "program": "our DFT code", "values": {"formation energy": -0.295}, "minus_measured": {"formation energy": 0.069}, "volume_above_measured_percent": -1.9, "vCPU_hours": 0.094, "longest_run": "Our DFT code, HSE06+D3 relaxation (2 atoms, 5×5×5 k-mesh, 4 steps): 8 s on 16 vCPUs (Intel Xeon)"}, {"method": "HSEsol", "program": "our DFT code", "values": {"formation energy": -0.319}, "minus_measured": {"formation energy": 0.045}, "volume_above_measured_percent": -0.9, "vCPU_hours": 0.12, "longest_run": "Our DFT code, HSEsol relaxation (2 atoms, 5×5×5 k-mesh, 4 steps): 16 s on 16 vCPUs (Intel Xeon)"}, {"method": "PBE0", "program": "our DFT code", "values": {"formation energy": -0.36}, "minus_measured": {"formation energy": 0.004}, "volume_above_measured_percent": 1.4, "vCPU_hours": 0.12, "longest_run": "Our DFT code, PBE0 relaxation (2 atoms, 5×5×5 k-mesh, 4 steps): 15 s on 16 vCPUs (Intel Xeon)"}, {"method": "r²SCAN0", "program": "our DFT code", "values": {"formation energy": -0.445}, "minus_measured": {"formation energy": -0.081}, "volume_above_measured_percent": 0.3, "vCPU_hours": 0.11, "longest_run": "Our DFT code, r²SCAN0 relaxation (2 atoms, 5×5×5 k-mesh, 4 steps): 14 s on 16 vCPUs (Intel Xeon)"}, {"method": "r²SCANh", "program": "our DFT code", "values": {"formation energy": -0.405}, "minus_measured": {"formation energy": -0.041}, "volume_above_measured_percent": 1.3, "vCPU_hours": 0.078, "longest_run": "Our DFT code, r²SCANh relaxation (2 atoms, 5×5×5 k-mesh, 4 steps): 8 s on 16 vCPUs (Intel Xeon)"}], "the RPA": [{"method": "RPA", "program": "VASP 6.6.1", "structure_from": "r²SCAN+rVV10", "uncertainty_of_the_calculation": {"formation energy": 0.03}, "notes": ["The RPA's orbitals, r²SCAN's and not PBEsol's, were chosen here partly because they matched measured energies and volumes slightly better, in tests that may have included this crystal."], "values": {"formation energy": -0.31}, "minus_measured": {"formation energy": 0.05}}]}, "without_a_value": [{"methods": ["r²SCAN-L in VASP"], "why": "Our set-up doesn't run it."}, {"methods": ["OFR2 in VASP"], "why": "Our set-up doesn't run it."}], "notes_on_the_results": {"notes_on_several_methods": [{"methods": ["PBE+D3", "revPBE+D3", "rVV10", "r²SCAN+D3", "r²SCAN+D4", "HSE06+D3"], "note": "Its formation energy is from fcc In (space group Fm-3m, not its usual form) and black P (space group Cmce; measured enthalpies start from red P or else from white P, which lies higher)."}, {"methods": ["LAK", "r²SCAN in our DFT code", "SCAN", "B3LYP", "HSE06 in our DFT code", "PBE0", "r²SCAN0", "r²SCANh"], "note": "Its formation energy is from tetragonal In (space group I4/mmm) and black P (space group Cmce; measured enthalpies usually start from red P or else from white P, which lies higher)."}]}}